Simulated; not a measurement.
{"formula": "NiGa", "space_group": "Pm-3m", "property": "cell", "units": {"volume": "Å³ per atom", "a": "Å"}, "notes": ["The measured volume is a single paper's, mostly at room temperature, and other papers' can differ from it by 1 or 2%.", "A calculated cell leaves out zero-point and thermal expansion, unless its method names them.", "The starting structure is a measured one from the Crystallography Open Database, with 2 atoms in the primitive cell.", "A method without structure_from relaxed the crystal itself. Its time sums all of its runs on this crystal, with any search of magnetic orders. A method with structure_from starts from that ground state, whose runs its time leaves out, and so does one with relaxed_again_from, which then relaxes the crystal by its own method. Runs on elements and free atoms, which many crystals share, are mostly left out too. Machines differ, so like runs' times can differ severalfold. K-points are counted before symmetry."], "measured": [{"quantity": "volume", "value": 12.02, "conditions": "at an unlisted temperature", "source": "Guérin and Guivarc’h, Journal of Applied Physics 66, 2122, 1989; COD 1523760"}, {"quantity": "a", "value": 2.886, "conditions": "at an unlisted temperature", "source": "Guérin and Guivarc’h, Journal of Applied Physics 66, 2122, 1989; COD 1523760"}], "calculated": {"learned potentials": [{"method": "MACE-MPA-0 (a learned potential that was trained on PBE), at its own relaxed structure and not DFT's", "program": "UPET 0.3.1; MACE 0.3.16; ASE 3.30", "calculation": "a look by learned potentials", "values": {"volume": 12.42}, "minus_measured": {"volume": 0.4}, "vCPU_hours": 0.67, "longest_run": "The learned potentials MACE-MPA-0, PET-MAD, PET-OMat and PET-OMATPES, relaxation in each (24 atoms): 57 s on 4 vCPUs (AMD EPYC)", "time_is_shared_with": ["PET-OMATPES", "PET-OMat"]}, {"method": "PET-OMat (a learned potential that was trained on PBE), at its own relaxed structure and not DFT's", "program": "UPET 0.3.1; MACE 0.3.16; ASE 3.30", "calculation": "a look by learned potentials", "values": {"volume": 12.35}, "minus_measured": {"volume": 0.33}, "vCPU_hours": 0.67, "longest_run": "The learned potentials MACE-MPA-0, PET-MAD, PET-OMat and PET-OMATPES, relaxation in each (24 atoms): 57 s on 4 vCPUs (AMD EPYC)", "time_is_shared_with": ["PET-OMATPES", "MACE-MPA-0"]}, {"method": "PET-OMATPES (a learned potential that was trained on r²SCAN), at its own relaxed structure and not DFT's", "program": "UPET 0.3.1; MACE 0.3.16; ASE 3.30", "calculation": "a look by learned potentials", "values": {"volume": 11.91}, "minus_measured": {"volume": -0.11}, "vCPU_hours": 0.67, "longest_run": "The learned potentials MACE-MPA-0, PET-MAD, PET-OMat and PET-OMATPES, relaxation in each (24 atoms): 57 s on 4 vCPUs (AMD EPYC)", "time_is_shared_with": ["PET-OMat", "MACE-MPA-0"]}], "the local density approximation": [{"method": "LDA", "program": "our DFT code", "values": {"volume": 11.46, "a": 2.841}, "minus_measured": {"volume": -0.56, "a": -0.045}, "volume_above_measured_percent": -4.6, "vCPU_hours": 0.027, "longest_run": "Our DFT code, LDA relaxation (2 atoms, 9,826 k-points, 4 steps): 5 s on 4 vCPUs (AMD EPYC)"}], "GGAs": [{"method": "AM05", "program": "VASP 6.6.1", "values": {"volume": 11.83, "a": 2.871}, "minus_measured": {"volume": -0.19, "a": -0.015}, "volume_above_measured_percent": -1.5}, {"method": "BLYP", "program": "our DFT code", "values": {"volume": 13.18, "a": 2.976}, "minus_measured": {"volume": 1.16, "a": 0.09}, "volume_above_measured_percent": 9.7, "vCPU_hours": 0.028, "longest_run": "Our DFT code, BLYP relaxation (2 atoms, 8,788 k-points, 5 steps): 6 s on 4 vCPUs (AMD EPYC)"}, {"method": "PBE", "program": "VASP 6.6.1", "values": {"volume": 12.46, "a": 2.921}, "minus_measured": {"volume": 0.44, "a": 0.035}, "volume_above_measured_percent": 3.6}, {"method": "PBE", "program": "our DFT code", "values": {"volume": 12.42, "a": 2.918}, "minus_measured": {"volume": 0.4, "a": 0.032}, "volume_above_measured_percent": 3.3, "vCPU_hours": 0.029, "longest_run": "Our DFT code, PBE relaxation (2 atoms, 8,788 k-points, 4 steps): 5 s on 4 vCPUs (AMD EPYC)"}, {"method": "PBEsol", "program": "our DFT code", "values": {"volume": 11.86, "a": 2.873}, "minus_measured": {"volume": -0.16, "a": -0.013}, "volume_above_measured_percent": -1.4, "vCPU_hours": 0.032, "longest_run": "Our DFT code, PBEsol relaxation (2 atoms, 8,192 k-points, 4 steps): 8 s on 4 vCPUs (Intel Xeon)"}, {"method": "PBEsol", "program": "VASP 6.6.1", "values": {"volume": 11.89, "a": 2.875}, "minus_measured": {"volume": -0.13, "a": -0.011}, "volume_above_measured_percent": -1.1}, {"method": "revPBE", "program": "our DFT code", "values": {"volume": 12.67, "a": 2.937}, "minus_measured": {"volume": 0.65, "a": 0.051}, "volume_above_measured_percent": 5.4, "vCPU_hours": 0.029, "longest_run": "Our DFT code, revPBE relaxation (2 atoms, 3,456 k-points, 5 steps): 5 s on 4 vCPUs (AMD EPYC)"}, {"method": "RPBE", "program": "our DFT code", "values": {"volume": 12.77, "a": 2.945}, "minus_measured": {"volume": 0.75, "a": 0.059}, "volume_above_measured_percent": 6.3, "vCPU_hours": 0.03, "longest_run": "Our DFT code, RPBE relaxation (2 atoms, 8,788 k-points, 4 steps): 8 s on 4 vCPUs (Intel Xeon)"}], "GGAs with dispersion forces": [{"method": "BEEF-vdW", "program": "VASP 6.6.1", "values": {"volume": 12.66, "a": 2.936}, "minus_measured": {"volume": 0.64, "a": 0.05}, "volume_above_measured_percent": 5.3}, {"method": "optB86b-vdW", "program": "VASP 6.6.1", "values": {"volume": 12.17, "a": 2.898}, "minus_measured": {"volume": 0.15, "a": 0.012}, "volume_above_measured_percent": 1.2}, {"method": "optB88-vdW", "program": "VASP 6.6.1", "values": {"volume": 12.42, "a": 2.918}, "minus_measured": {"volume": 0.4, "a": 0.032}, "volume_above_measured_percent": 3.4}, {"method": "PBE+D3", "program": "our DFT code", "values": {"volume": 11.97, "a": 2.882}, "minus_measured": {"volume": -0.05, "a": -0.004}, "volume_above_measured_percent": -0.4, "vCPU_hours": 0.029, "longest_run": "Our DFT code, PBE+D3 single point (2 atoms, 2,916 k-points, spin-polarised, light settings): 5 s on 4 vCPUs (Intel Xeon)"}, {"method": "rev-vdW-DF2", "program": "VASP 6.6.1", "values": {"volume": 12.23, "a": 2.902}, "minus_measured": {"volume": 0.21, "a": 0.016}, "volume_above_measured_percent": 1.7}, {"method": "revPBE+D3", "program": "our DFT code", "values": {"volume": 11.79, "a": 2.868}, "minus_measured": {"volume": -0.23, "a": -0.018}, "volume_above_measured_percent": -1.9, "vCPU_hours": 0.028, "longest_run": "Our DFT code, revPBE+D3 relaxation (2 atoms, 8,192 k-points, 4 steps): 5 s on 4 vCPUs (AMD EPYC)"}, {"method": "rVV10", "program": "VASP 6.6.1", "values": {"volume": 12.63, "a": 2.934}, "minus_measured": {"volume": 0.61, "a": 0.048}, "volume_above_measured_percent": 5.1}, {"method": "vdW-DF-cx", "program": "VASP 6.6.1", "values": {"volume": 11.99, "a": 2.883}, "minus_measured": {"volume": -0.03, "a": -0.003}, "volume_above_measured_percent": -0.3}, {"method": "vdW-DF2", "program": "VASP 6.6.1", "values": {"volume": 13.76, "a": 3.019}, "minus_measured": {"volume": 1.74, "a": 0.133}, "volume_above_measured_percent": 14.5}, {"method": "vdW-DF3-opt2", "program": "VASP 6.6.1", "values": {"volume": 12.18, "a": 2.899}, "minus_measured": {"volume": 0.16, "a": 0.013}, "volume_above_measured_percent": 1.3}], "meta-GGAs": [{"method": "LAK", "program": "VASP 6.6.1", "values": {"volume": 12.49, "a": 2.923}, "minus_measured": {"volume": 0.47, "a": 0.037}, "volume_above_measured_percent": 3.9}, {"method": "MS2", "program": "VASP 6.6.1", "values": {"volume": 11.82, "a": 2.87}, "minus_measured": {"volume": -0.2, "a": -0.016}, "volume_above_measured_percent": -1.7}, {"method": "OFR2", "program": "VASP 6.6.1", "values": {"volume": 11.84, "a": 2.872}, "minus_measured": {"volume": -0.18, "a": -0.014}, "volume_above_measured_percent": -1.5}, {"method": "revTPSS", "program": "VASP 6.6.1", "values": {"volume": 11.8, "a": 2.868}, "minus_measured": {"volume": -0.22, "a": -0.018}, "volume_above_measured_percent": -1.8}, {"method": "r²SCAN", "program": "our DFT code", "values": {"volume": 11.92, "a": 2.878}, "minus_measured": {"volume": -0.1, "a": -0.008}, "volume_above_measured_percent": -0.8, "vCPU_hours": 0.03, "longest_run": "Our DFT code, r²SCAN relaxation (2 atoms, 8,192 k-points, 4 steps): 5 s on 4 vCPUs (AMD EPYC)"}, {"method": "r²SCAN", "program": "VASP 6.6.1", "values": {"volume": 11.91, "a": 2.878}, "minus_measured": {"volume": -0.11, "a": -0.008}, "volume_above_measured_percent": -0.9}, {"method": "r²SCAN", "program": "ABINIT 10.8.3", "values": {"volume": 11.98, "a": 2.883}, "minus_measured": {"volume": -0.04, "a": -0.003}, "volume_above_measured_percent": -0.3}, {"method": "r²SCAN+D3", "program": "our DFT code", "values": {"volume": 11.73, "a": 2.862}, "minus_measured": {"volume": -0.29, "a": -0.024}, "volume_above_measured_percent": -2.4, "vCPU_hours": 0.031, "longest_run": "Our DFT code, r²SCAN+D3 relaxation (2 atoms, 9,826 k-points, 4 steps): 6 s on 4 vCPUs (AMD EPYC)"}, {"method": "r²SCAN+D4", "program": "our DFT code", "values": {"volume": 11.78, "a": 2.867}, "minus_measured": {"volume": -0.24, "a": -0.019}, "volume_above_measured_percent": -2.0, "vCPU_hours": 0.034, "longest_run": "Our DFT code, r²SCAN+D4 relaxation (2 atoms, 8,192 k-points, 4 steps): 8 s on 4 vCPUs (Intel Xeon)"}, {"method": "r²SCAN+rVV10", "program": "our DFT code", "values": {"volume": 11.8, "a": 2.868}, "minus_measured": {"volume": -0.22, "a": -0.018}, "volume_above_measured_percent": -1.9, "vCPU_hours": 0.036, "longest_run": "Our DFT code, r²SCAN+rVV10 relaxation (2 atoms, 8,192 k-points, 4 steps): 9 s on 4 vCPUs (Intel Xeon)"}, {"method": "r²SCAN-L", "program": "VASP 6.6.1", "values": {"volume": 12.16, "a": 2.898}, "minus_measured": {"volume": 0.14, "a": 0.012}, "volume_above_measured_percent": 1.2}], "hybrid functionals": [{"method": "B3LYP", "program": "our DFT code", "values": {"volume": 12.54, "a": 2.927}, "minus_measured": {"volume": 0.52, "a": 0.041}, "volume_above_measured_percent": 4.3, "vCPU_hours": 2.6, "longest_run": "Our DFT code, B3LYP single point (2 atoms, 2,048 k-points, spin-polarised): 3.3 min on 16 vCPUs (Intel Xeon)"}, {"method": "HSE06", "program": "our DFT code", "values": {"volume": 11.99, "a": 2.884}, "minus_measured": {"volume": -0.03, "a": -0.002}, "volume_above_measured_percent": -0.2, "vCPU_hours": 1.7, "longest_run": "Our DFT code, HSE06 relaxation (2 atoms, 2,048 k-points, 4 steps): 3.3 min on 16 vCPUs (AMD EPYC)"}, {"method": "HSE06+D3", "program": "our DFT code", "values": {"volume": 11.46, "a": 2.841}, "minus_measured": {"volume": -0.56, "a": -0.045}, "volume_above_measured_percent": -4.6, "vCPU_hours": 1.4, "longest_run": "Our DFT code, HSE06+D3 relaxation (2 atoms, 2,048 k-points, 5 steps): 1.8 min on 16 vCPUs (AMD EPYC)"}, {"method": "HSEsol", "program": "our DFT code", "values": {"volume": 11.62, "a": 2.854}, "minus_measured": {"volume": -0.4, "a": -0.032}, "volume_above_measured_percent": -3.3, "vCPU_hours": 1.4, "longest_run": "Our DFT code, HSEsol relaxation (2 atoms, 2,048 k-points, 4 steps): 2.5 min on 16 vCPUs (Intel Xeon)"}, {"method": "PBE0", "program": "our DFT code", "values": {"volume": 11.97, "a": 2.882}, "minus_measured": {"volume": -0.05, "a": -0.004}, "volume_above_measured_percent": -0.4, "vCPU_hours": 1.8, "longest_run": "Our DFT code, PBE0 single point (2 atoms, 2,048 k-points, spin-polarised): 2.4 min on 16 vCPUs (Intel Xeon)"}, {"method": "r²SCAN0", "program": "our DFT code", "values": {"volume": 11.68, "a": 2.858}, "minus_measured": {"volume": -0.34, "a": -0.028}, "volume_above_measured_percent": -2.9, "vCPU_hours": 2.2, "longest_run": "Our DFT code, r²SCAN0 relaxation (2 atoms, 2,048 k-points, 4 steps): 3.6 min on 16 vCPUs (Intel Xeon)"}, {"method": "r²SCANh", "program": "our DFT code", "values": {"volume": 11.81, "a": 2.869}, "minus_measured": {"volume": -0.21, "a": -0.017}, "volume_above_measured_percent": -1.8, "vCPU_hours": 1.7, "longest_run": "Our DFT code, r²SCANh relaxation (2 atoms, 2,048 k-points, 4 steps): 2.8 min on 16 vCPUs (Intel Xeon)"}]}, "without_a_value": [{"methods": ["PBE+U in our DFT code"], "why": "Our set-up doesn't run it: PBE+U's Hubbard U and elements' energies were fitted to oxides, and don't hold in an alloy."}, {"methods": ["SCAN in VASP"], "why": "Our set-up doesn't run it."}]}